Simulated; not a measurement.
{"formula": "KAg2SbS4", "space_group": "I-42m", "property": "cell", "units": {"volume": "Å³ per atom", "a": "Å", "c": "Å"}, "notes": ["The measured volume is a single paper's, mostly at room temperature, and other papers' can differ from it by 1 or 2%.", "A calculated cell leaves out zero-point and thermal expansion, unless its method names them.", "The starting structure is a measured one from the Crystallography Open Database, with 8 atoms in the primitive cell.", "A method without structure_from relaxed the crystal itself. Its time sums all of its runs on this crystal, with any search of magnetic orders. A method with structure_from starts from that ground state, whose runs its time leaves out, and so does one with relaxed_again_from, which then relaxes the crystal by its own method. Runs on elements and free atoms, which many crystals share, are mostly left out too. Machines differ, so like runs' times can differ severalfold. K-points are counted before symmetry."], "measured": [{"quantity": "volume", "value": 25.01, "conditions": "at an unlisted temperature", "source": "Schimek et al., Journal of Solid State Chemistry, 1996; COD 1509659"}, {"quantity": "a", "value": 6.886, "conditions": "at an unlisted temperature", "source": "Schimek et al., Journal of Solid State Chemistry, 1996; COD 1509659"}, {"quantity": "c", "value": 8.438, "conditions": "at an unlisted temperature", "source": "Schimek et al., Journal of Solid State Chemistry, 1996; COD 1509659"}], "calculated": {"the local density approximation": [{"method": "LDA", "program": "our DFT code", "values": {"volume": 23.6, "a": 6.624, "c": 8.604}, "minus_measured": {"volume": -1.41, "a": -0.262, "c": 0.166}, "volume_above_measured_percent": -5.6, "vCPU_hours": 0.12, "longest_run": "Our DFT code, LDA single point with band energies (8 atoms, 5×5×5 k-mesh, bands at 66 k-points): 31 s on 4 vCPUs (Intel Xeon)"}], "GGAs": [{"method": "AM05", "program": "VASP 6.6.1", "values": {"volume": 25.41, "a": 6.667, "c": 9.144}, "minus_measured": {"volume": 0.4, "a": -0.219, "c": 0.706}, "volume_above_measured_percent": 1.6}, {"method": "BLYP", "program": "our DFT code", "caution": "Some of these results are doubtful; see the notes after them.", "values": {"volume": 29.05, "a": 6.808, "c": 10.028}, "minus_measured": {"volume": 4.04, "a": -0.078, "c": 1.59}, "volume_above_measured_percent": 16.2, "vCPU_hours": 0.13, "longest_run": "Our DFT code, BLYP single point with band energies (8 atoms, 5×5×5 k-mesh, bands at 60 k-points): 27 s on 4 vCPUs (Intel Xeon)", "notes_on_the_results": {"notes": ["Its relaxation moved far from the starting structure, so its bonding may differ from the real crystal's."]}}, {"method": "PBE", "program": "VASP 6.6.1", "values": {"volume": 26.61, "a": 6.789, "c": 9.237}, "minus_measured": {"volume": 1.6, "a": -0.097, "c": 0.799}, "volume_above_measured_percent": 6.4}, {"method": "PBE", "program": "our DFT code", "values": {"volume": 26.62, "a": 6.784, "c": 9.256}, "minus_measured": {"volume": 1.61, "a": -0.102, "c": 0.818}, "volume_above_measured_percent": 6.5, "vCPU_hours": 0.11, "longest_run": "Our DFT code, PBE single point with band energies (8 atoms, 5×5×5 k-mesh, bands at 59 k-points): 32 s on 4 vCPUs (Intel Xeon)"}, {"method": "PBEsol", "program": "our DFT code", "values": {"volume": 24.69, "a": 6.698, "c": 8.803}, "minus_measured": {"volume": -0.32, "a": -0.188, "c": 0.365}, "volume_above_measured_percent": -1.3, "vCPU_hours": 0.069, "longest_run": "Our DFT code, PBEsol relaxation (8 atoms, 5×5×5 k-mesh, 5 steps): 15 s on 4 vCPUs (Intel Xeon)"}, {"method": "PBEsol", "program": "VASP 6.6.1", "values": {"volume": 24.72, "a": 6.699, "c": 8.816}, "minus_measured": {"volume": -0.29, "a": -0.187, "c": 0.378}, "volume_above_measured_percent": -1.1}, {"method": "revPBE", "program": "our DFT code", "values": {"volume": 28.0, "a": 6.836, "c": 9.586}, "minus_measured": {"volume": 2.99, "a": -0.05, "c": 1.148}, "volume_above_measured_percent": 12.0, "vCPU_hours": 0.11, "longest_run": "Our DFT code, revPBE single point (8 atoms, 192 k-points): 21 s on 4 vCPUs (Intel Xeon)"}, {"method": "RPBE", "program": "our DFT code", "values": {"volume": 28.45, "a": 6.864, "c": 9.661}, "minus_measured": {"volume": 3.44, "a": -0.022, "c": 1.223}, "volume_above_measured_percent": 13.8, "vCPU_hours": 0.11, "longest_run": "Our DFT code, RPBE relaxation (8 atoms, 5×5×5 k-mesh, 7 steps): 20 s on 4 vCPUs (Intel Xeon)"}], "GGAs with dispersion forces": [{"method": "BEEF-vdW", "program": "VASP 6.6.1", "values": {"volume": 27.02, "a": 6.981, "c": 8.869}, "minus_measured": {"volume": 2.01, "a": 0.095, "c": 0.431}, "volume_above_measured_percent": 8.0}, {"method": "optB86b-vdW", "program": "VASP 6.6.1", "values": {"volume": 24.87, "a": 6.874, "c": 8.422}, "minus_measured": {"volume": -0.14, "a": -0.012, "c": -0.016}, "volume_above_measured_percent": -0.6}, {"method": "optB88-vdW", "program": "VASP 6.6.1", "values": {"volume": 25.36, "a": 6.918, "c": 8.478}, "minus_measured": {"volume": 0.35, "a": 0.032, "c": 0.04}, "volume_above_measured_percent": 1.4}, {"method": "PBE+D3", "program": "our DFT code", "values": {"volume": 24.52, "a": 6.838, "c": 8.39}, "minus_measured": {"volume": -0.49, "a": -0.048, "c": -0.048}, "volume_above_measured_percent": -2.0, "vCPU_hours": 0.097, "longest_run": "Our DFT code, PBE+D3 single point with band energies (8 atoms, 5×5×5 k-mesh, bands at 66 k-points): 18 s on 4 vCPUs (Intel Xeon)"}, {"method": "rev-vdW-DF2", "program": "VASP 6.6.1", "values": {"volume": 25.05, "a": 6.865, "c": 8.506}, "minus_measured": {"volume": 0.04, "a": -0.021, "c": 0.068}, "volume_above_measured_percent": 0.2}, {"method": "revPBE+D3", "program": "our DFT code", "values": {"volume": 23.88, "a": 6.89, "c": 8.048}, "minus_measured": {"volume": -1.13, "a": 0.004, "c": -0.39}, "volume_above_measured_percent": -4.5, "vCPU_hours": 0.12, "longest_run": "Our DFT code, revPBE+D3 relaxation (8 atoms, 5×5×5 k-mesh, 7 steps): 18 s on 4 vCPUs (Intel Xeon)"}, {"method": "rVV10", "program": "VASP 6.6.1", "values": {"volume": 25.73, "a": 6.936, "c": 8.557}, "minus_measured": {"volume": 0.72, "a": 0.05, "c": 0.119}, "volume_above_measured_percent": 2.9}, {"method": "vdW-DF-cx", "program": "VASP 6.6.1", "values": {"volume": 24.53, "a": 6.84, "c": 8.388}, "minus_measured": {"volume": -0.48, "a": -0.046, "c": -0.05}, "volume_above_measured_percent": -1.9}, {"method": "vdW-DF2", "program": "VASP 6.6.1", "values": {"volume": 28.22, "a": 7.083, "c": 9.001}, "minus_measured": {"volume": 3.21, "a": 0.197, "c": 0.563}, "volume_above_measured_percent": 12.8}, {"method": "vdW-DF3-opt2", "program": "VASP 6.6.1", "values": {"volume": 24.81, "a": 6.86, "c": 8.436}, "minus_measured": {"volume": -0.2, "a": -0.026, "c": -0.002}, "volume_above_measured_percent": -0.8}], "meta-GGAs": [{"method": "LAK", "program": "VASP 6.6.1", "values": {"volume": 26.82, "a": 6.951, "c": 8.882}, "minus_measured": {"volume": 1.81, "a": 0.065, "c": 0.444}, "volume_above_measured_percent": 7.2}, {"method": "MS2", "program": "VASP 6.6.1", "values": {"volume": 25.43, "a": 6.837, "c": 8.703}, "minus_measured": {"volume": 0.42, "a": -0.049, "c": 0.265}, "volume_above_measured_percent": 1.7}, {"method": "revTPSS", "program": "VASP 6.6.1", "values": {"volume": 25.31, "a": 6.883, "c": 8.549}, "minus_measured": {"volume": 0.3, "a": -0.003, "c": 0.111}, "volume_above_measured_percent": 1.2}, {"method": "r²SCAN", "program": "our DFT code", "values": {"volume": 25.39, "a": 6.857, "c": 8.64}, "minus_measured": {"volume": 0.38, "a": -0.029, "c": 0.202}, "volume_above_measured_percent": 1.5, "vCPU_hours": 0.15, "longest_run": "Our DFT code, r²SCAN single point (8 atoms, 6×6×6 k-mesh): 22 s on 4 vCPUs (Intel Xeon)"}, {"method": "r²SCAN", "program": "VASP 6.6.1", "values": {"volume": 25.4, "a": 6.856, "c": 8.645}, "minus_measured": {"volume": 0.39, "a": -0.03, "c": 0.207}, "volume_above_measured_percent": 1.6}, {"method": "r²SCAN", "program": "ABINIT 10.8.3", "values": {"volume": 25.4, "a": 6.854, "c": 8.649}, "minus_measured": {"volume": 0.39, "a": -0.032, "c": 0.211}, "volume_above_measured_percent": 1.6}, {"method": "r²SCAN+D3", "program": "our DFT code", "values": {"volume": 24.56, "a": 6.858, "c": 8.356}, "minus_measured": {"volume": -0.45, "a": -0.028, "c": -0.082}, "volume_above_measured_percent": -1.8, "vCPU_hours": 0.16, "longest_run": "Our DFT code, r²SCAN+D3 single point with band energies (8 atoms, 5×5×5 k-mesh, bands at 66 k-points): 34 s on 4 vCPUs (Intel Xeon)"}, {"method": "r²SCAN+D4", "program": "our DFT code", "values": {"volume": 24.81, "a": 6.857, "c": 8.441}, "minus_measured": {"volume": -0.2, "a": -0.029, "c": 0.003}, "volume_above_measured_percent": -0.8, "vCPU_hours": 0.11, "longest_run": "Our DFT code, r²SCAN+D4 single point with band energies (8 atoms, 5×5×5 k-mesh, bands at 66 k-points): 22 s on 4 vCPUs (Intel Xeon)"}, {"method": "r²SCAN+rVV10", "program": "our DFT code", "values": {"volume": 24.59, "a": 6.865, "c": 8.349}, "minus_measured": {"volume": -0.42, "a": -0.021, "c": -0.089}, "volume_above_measured_percent": -1.7, "vCPU_hours": 0.12, "longest_run": "Our DFT code, r²SCAN+rVV10 single point (8 atoms, 6×6×6 k-mesh): 23 s on 4 vCPUs (Intel Xeon)"}, {"method": "r²SCAN-L", "program": "VASP 6.6.1", "values": {"volume": 25.44, "a": 6.904, "c": 8.54}, "minus_measured": {"volume": 0.43, "a": 0.018, "c": 0.102}, "volume_above_measured_percent": 1.7}, {"method": "SCAN", "program": "VASP 6.6.1", "values": {"volume": 25.17, "a": 6.826, "c": 8.644}, "minus_measured": {"volume": 0.16, "a": -0.06, "c": 0.206}, "volume_above_measured_percent": 0.7}], "hybrid functionals": [{"method": "B3LYP", "program": "our DFT code", "values": {"volume": 28.12, "a": 6.818, "c": 9.68}, "minus_measured": {"volume": 3.11, "a": -0.068, "c": 1.242}, "volume_above_measured_percent": 12.5, "vCPU_hours": 1.6, "longest_run": "Our DFT code, B3LYP relaxation (8 atoms, 75 k-points, 7 steps): 1.9 min on 16 vCPUs (Intel Xeon)"}, {"method": "HSE06", "program": "our DFT code", "values": {"volume": 26.17, "a": 6.811, "c": 9.025}, "minus_measured": {"volume": 1.16, "a": -0.075, "c": 0.587}, "volume_above_measured_percent": 4.6, "vCPU_hours": 1.8, "longest_run": "Our DFT code, HSE06 single point (8 atoms, 75 k-points, spin-polarised): 2.0 min on 16 vCPUs (Intel Xeon)"}, {"method": "HSE06", "program": "VASP 6.6.1", "values": {"volume": 26.26, "a": 6.808, "c": 9.066}, "minus_measured": {"volume": 1.25, "a": -0.078, "c": 0.628}, "volume_above_measured_percent": 5.0}, {"method": "HSE06+D3", "program": "our DFT code", "values": {"volume": 23.92, "a": 6.829, "c": 8.206}, "minus_measured": {"volume": -1.09, "a": -0.057, "c": -0.232}, "volume_above_measured_percent": -4.4, "vCPU_hours": 1.1, "longest_run": "Our DFT code, HSE06+D3 single point (8 atoms, 75 k-points, spin-polarised): 56 s on 16 vCPUs (AMD EPYC)"}, {"method": "HSEsol", "program": "our DFT code", "values": {"volume": 24.79, "a": 6.744, "c": 8.723}, "minus_measured": {"volume": -0.22, "a": -0.142, "c": 0.285}, "volume_above_measured_percent": -0.9, "vCPU_hours": 1.7, "longest_run": "Our DFT code, HSEsol relaxation (8 atoms, 75 k-points, 6 steps): 2.6 min on 16 vCPUs (AMD EPYC)"}, {"method": "PBE0", "program": "our DFT code", "values": {"volume": 26.09, "a": 6.814, "c": 8.989}, "minus_measured": {"volume": 1.08, "a": -0.072, "c": 0.551}, "volume_above_measured_percent": 4.3, "vCPU_hours": 1.3, "longest_run": "Our DFT code, PBE0 single point (8 atoms, 75 k-points, spin-polarised): 65 s on 16 vCPUs (AMD EPYC)"}, {"method": "r²SCAN0", "program": "our DFT code", "values": {"volume": 25.42, "a": 6.868, "c": 8.622}, "minus_measured": {"volume": 0.41, "a": -0.018, "c": 0.184}, "volume_above_measured_percent": 1.6, "vCPU_hours": 2.3, "longest_run": "Our DFT code, r²SCAN0 single point (8 atoms, 75 k-points): 2.4 min on 16 vCPUs (Intel Xeon)"}, {"method": "r²SCANh", "program": "our DFT code", "values": {"volume": 25.4, "a": 6.862, "c": 8.63}, "minus_measured": {"volume": 0.39, "a": -0.024, "c": 0.192}, "volume_above_measured_percent": 1.6, "vCPU_hours": 1.9, "longest_run": "Our DFT code, r²SCANh relaxation (8 atoms, 75 k-points, 4 steps): 2.5 min on 16 vCPUs (Intel Xeon)"}]}, "without_a_value": [{"methods": ["OFR2 in VASP"], "why": "Our set-up doesn't run it."}]}